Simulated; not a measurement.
{"formula": "BeAlSiO4(OH)", "space_group": "P2_1/c", "property": "permittivity and refractive index", "units": {}, "notes": ["A static permittivity can change greatly with temperature where a phonon is soft.", "An index that is measured with visible or near-infrared light lies above its long-wavelength limit, and the more so the nearer the light is to the gap.", "The starting structure is a measured one from the Crystallography Open Database, with 36 atoms in the primitive cell.", "A method without structure_from relaxed the crystal itself. Its time sums all of its runs on this crystal, with any search of magnetic orders. A method with structure_from starts from that ground state, whose runs its time leaves out, and so does one with relaxed_again_from, which then relaxes the crystal by its own method. Runs on elements and free atoms, which many crystals share, are mostly left out too. Machines differ, so like runs' times can differ severalfold. K-points are counted before symmetry."], "notes_on_several_methods": [{"methods": ["B3LYP", "HSE06", "HSE06+D3", "HSEsol", "PBE0", "r²SCAN0", "r²SCANh"], "note": "The force constants come from a coarser k-mesh than usual, and are corrected by the change that r²SCAN shows between the two."}], "measured": [{"quantity": "static permittivity", "value": 6.64, "conditions": "a mean over directions, by parallel-plate capacitance, on a single crystal", "source": "Shannon et al., American Mineralogist, 1992"}, {"quantity": "refractive index along b", "value": 1.656, "conditions": "for light polarised along b", "source": "assessed by Fleischer et al., U.S. Geological Survey Bulletin 1627, 1984", "remark": "In this crystal's measurements, a, b and c should be those of about 4.63, 14.32 and 4.78 Å. They haven't been renamed to suit the calculated cell, which may name its axes otherwise, as may the papers."}], "calculated": {"the local density approximation": [{"method": "LDA", "program": "our DFT code", "structure_from": "LDA", "calculation": "the dielectric response", "qualified_as": {"refractive index": "of the electrons alone, at long wavelengths; where the measurement's wavelength isn't given"}, "values": {"static permittivity": 6.74, "refractive index": 1.71}, "details": {"static permittivity": "a mean over directions, with 7.09 along a, 6.7 across it in the plane of a and b, and 6.43 normal to that of the calculated P2_1/c cell", "refractive index": "a mean over directions, with 1.71 along a, 1.7 across it in the plane of a and b, and 1.71 normal to that of the calculated P2_1/c cell"}, "minus_measured": {"static permittivity": 0.1}, "vCPU_hours": 0.14, "longest_run": "Our DFT code, LDA DFPT Γ-point phonons, permittivity and Born charges with their ground state (36 atoms, 30 k-points, further k-points of its own for the field's response): 32 s on 16 vCPUs (AMD EPYC)"}], "GGAs": [{"method": "BLYP", "program": "our DFT code", "structure_from": "BLYP", "calculation": "the dielectric response", "qualified_as": {"refractive index": "of the electrons alone, at long wavelengths; where the measurement's wavelength isn't given"}, "values": {"static permittivity": 7.06, "refractive index": 1.68}, "details": {"static permittivity": "a mean over directions, with 7.45 along a, 7.04 across it in the plane of a and b, and 6.69 normal to that of the calculated P2_1/c cell", "refractive index": "a mean over directions, with 1.68 along a, 1.67 across it in the plane of a and b, and 1.68 normal to that of the calculated P2_1/c cell"}, "minus_measured": {"static permittivity": 0.42}, "vCPU_hours": 0.47, "longest_run": "Our DFT code, BLYP DFPT Γ-point phonons, permittivity and Born charges with their ground state (36 atoms, 30 k-points, further k-points of its own for the field's response): 1.8 min on 16 vCPUs (Intel Xeon)"}, {"method": "PBE", "program": "our DFT code", "structure_from": "PBE", "calculation": "the dielectric response", "qualified_as": {"refractive index": "of the electrons alone, at long wavelengths; where the measurement's wavelength isn't given"}, "values": {"static permittivity": 6.96, "refractive index": 1.7}, "details": {"static permittivity": "a mean over directions, with 7.32 along a, 6.93 across it in the plane of a and b, and 6.64 normal to that of the calculated P2_1/c cell", "refractive index": "a mean over directions, with 1.69 along a, 1.69 across it in the plane of a and b, and 1.7 normal to that of the calculated P2_1/c cell"}, "minus_measured": {"static permittivity": 0.32}, "vCPU_hours": 0.84, "longest_run": "Our DFT code, PBE DFPT Γ-point phonons, permittivity and Born charges with their ground state (36 atoms, 30 k-points): 3.1 min on 16 vCPUs (AMD EPYC)"}, {"method": "PBEsol", "program": "our DFT code", "structure_from": "PBEsol", "calculation": "the dielectric response", "qualified_as": {"refractive index": "of the electrons alone, at long wavelengths; where the measurement's wavelength isn't given"}, "values": {"static permittivity": 6.85, "refractive index": 1.71}, "details": {"static permittivity": "a mean over directions, with 7.2 along a, 6.82 across it in the plane of a and b, and 6.55 normal to that of the calculated P2_1/c cell", "refractive index": "a mean over directions, with 1.71 along a, 1.7 across it in the plane of a and b, and 1.71 normal to that of the calculated P2_1/c cell"}, "minus_measured": {"static permittivity": 0.21}, "vCPU_hours": 0.28, "longest_run": "Our DFT code, PBEsol DFPT Γ-point phonons, permittivity and Born charges with their ground state (36 atoms, 30 k-points, further k-points of its own for the field's response): 62 s on 16 vCPUs (AMD EPYC)"}, {"method": "revPBE", "program": "our DFT code", "structure_from": "revPBE", "calculation": "the dielectric response", "qualified_as": {"refractive index": "of the electrons alone, at long wavelengths; where the measurement's wavelength isn't given"}, "values": {"static permittivity": 7.07, "refractive index": 1.69}, "details": {"static permittivity": "a mean over directions, with 7.43 along a, 7.05 across it in the plane of a and b, and 6.72 normal to that of the calculated P2_1/c cell", "refractive index": "a mean over directions, with 1.69 along a, 1.69 across it in the plane of a and b, and 1.7 normal to that of the calculated P2_1/c cell"}, "minus_measured": {"static permittivity": 0.43}, "vCPU_hours": 0.16, "longest_run": "Our DFT code, revPBE DFPT Γ-point phonons, permittivity and Born charges with their ground state (36 atoms, 30 k-points, further k-points of its own for the field's response): 35 s on 16 vCPUs (AMD EPYC)"}, {"method": "RPBE", "program": "our DFT code", "structure_from": "RPBE", "calculation": "the dielectric response", "qualified_as": {"refractive index": "of the electrons alone, at long wavelengths; where the measurement's wavelength isn't given"}, "values": {"static permittivity": 7.11, "refractive index": 1.69}, "details": {"static permittivity": "a mean over directions, with 7.48 along a, 7.09 across it in the plane of a and b, and 6.75 normal to that of the calculated P2_1/c cell", "refractive index": "a mean over directions, with 1.69 along a, 1.68 across it in the plane of a and b, and 1.7 normal to that of the calculated P2_1/c cell"}, "minus_measured": {"static permittivity": 0.47}, "vCPU_hours": 0.17, "longest_run": "Our DFT code, RPBE DFPT Γ-point phonons, permittivity and Born charges with their ground state (36 atoms, 30 k-points, further k-points of its own for the field's response): 38 s on 16 vCPUs (AMD EPYC)"}], "GGAs with dispersion forces": [{"method": "PBE+D3", "program": "our DFT code", "structure_from": "PBE+D3", "calculation": "the dielectric response", "qualified_as": {"refractive index": "of the electrons alone, at long wavelengths; where the measurement's wavelength isn't given"}, "values": {"static permittivity": 6.85, "refractive index": 1.7}, "details": {"static permittivity": "a mean over directions, with 7.21 along a, 6.81 across it in the plane of a and b, and 6.53 normal to that of the calculated P2_1/c cell", "refractive index": "a mean over directions, with 1.7 along a, 1.69 across it in the plane of a and b, and 1.7 normal to that of the calculated P2_1/c cell"}, "minus_measured": {"static permittivity": 0.21}, "vCPU_hours": 0.82, "longest_run": "Our DFT code, PBE+D3 DFPT Γ-point phonons, permittivity and Born charges with their ground state (36 atoms, 30 k-points): 3.1 min on 16 vCPUs (AMD EPYC)"}, {"method": "revPBE+D3", "program": "our DFT code", "structure_from": "revPBE+D3", "calculation": "the dielectric response", "qualified_as": {"refractive index": "of the electrons alone, at long wavelengths; where the measurement's wavelength isn't given"}, "values": {"static permittivity": 6.82, "refractive index": 1.69}, "details": {"static permittivity": "a mean over directions, with 7.19 along a, 6.76 across it in the plane of a and b, and 6.5 normal to that of the calculated P2_1/c cell", "refractive index": "a mean over directions, with 1.69 along a, 1.69 across it in the plane of a and b, and 1.7 normal to that of the calculated P2_1/c cell"}, "minus_measured": {"static permittivity": 0.18}, "vCPU_hours": 0.16, "longest_run": "Our DFT code, revPBE+D3 DFPT Γ-point phonons, permittivity and Born charges with their ground state (36 atoms, 30 k-points, further k-points of its own for the field's response): 37 s on 16 vCPUs (AMD EPYC)"}], "meta-GGAs": [{"method": "r²SCAN", "program": "our DFT code", "structure_from": "r²SCAN", "calculation": "the dielectric response", "qualified_as": {"refractive index": "of the electrons alone, at long wavelengths; where the measurement's wavelength isn't given"}, "values": {"static permittivity": 6.52, "refractive index": 1.65}, "details": {"static permittivity": "a mean over directions, with 6.81 along a, 6.48 across it in the plane of a and b, and 6.26 normal to that of the calculated P2_1/c cell", "refractive index": "a mean over directions, with 1.65 along a, 1.65 across it in the plane of a and b, and 1.66 normal to that of the calculated P2_1/c cell"}, "minus_measured": {"static permittivity": -0.12}, "vCPU_hours": 2.3, "longest_run": "Our DFT code, r²SCAN DFPT Γ-point phonons, permittivity and Born charges with their ground state (36 atoms, 30 k-points): 8.4 min on 16 vCPUs (AMD EPYC)"}, {"method": "r²SCAN", "program": "VASP 6.6.1", "structure_from": "r²SCAN", "calculation": "the dielectric response", "qualified_as": {"refractive index": "of the electrons alone, at long wavelengths; where the measurement's wavelength isn't given"}, "notes": ["VASP calculated the response to a field from finite fields, and the vibrations at Γ from displacements in r²SCAN, for the crystal as our DFT code relaxed it."], "values": {"static permittivity": 6.54, "refractive index": 1.65}, "details": {"static permittivity": "a mean over directions, with 6.83 along a, 6.52 across it in the plane of a and b, and 6.28 normal to that of the calculated P2_1/c cell", "refractive index": "a mean over directions, with 1.65 along a, 1.65 across it in the plane of a and b, and 1.66 normal to that of the calculated P2_1/c cell"}, "minus_measured": {"static permittivity": -0.1}}, {"method": "r²SCAN+D3", "program": "our DFT code", "structure_from": "r²SCAN+D3", "calculation": "the dielectric response", "qualified_as": {"refractive index": "of the electrons alone, at long wavelengths; where the measurement's wavelength isn't given"}, "values": {"static permittivity": 6.47, "refractive index": 1.66}, "details": {"static permittivity": "a mean over directions, with 6.78 along a, 6.43 across it in the plane of a and b, and 6.21 normal to that of the calculated P2_1/c cell", "refractive index": "a mean over directions, with 1.65 along a, 1.65 across it in the plane of a and b, and 1.66 normal to that of the calculated P2_1/c cell"}, "minus_measured": {"static permittivity": -0.17}, "vCPU_hours": 0.26, "longest_run": "Our DFT code, r²SCAN+D3 DFPT Γ-point phonons, permittivity and Born charges with their ground state (36 atoms, 30 k-points, further k-points of its own for the field's response): 59 s on 16 vCPUs (AMD EPYC)"}, {"method": "r²SCAN+D4", "program": "our DFT code", "structure_from": "r²SCAN+D4", "calculation": "the dielectric response", "values": {"static permittivity": 6.48}, "details": {"static permittivity": "a mean over directions, with 6.78 along a, 6.43 across it in the plane of a and b, and 6.22 normal to that of the calculated P2_1/c cell"}, "minus_measured": {"static permittivity": -0.16}, "vCPU_hours": 0.83, "longest_run": "Our DFT code, r²SCAN+D4 finite-difference Γ-point phonons with their ground state (36 atoms, 30 k-points): 2.8 min on 16 vCPUs (AMD EPYC)", "time_is_shared_with": ["r²SCAN, of the electrons alone, at long wavelengths"]}, {"method": "r²SCAN+rVV10", "program": "our DFT code", "structure_from": "r²SCAN+rVV10", "calculation": "the dielectric response", "values": {"static permittivity": 6.49}, "details": {"static permittivity": "a mean over directions, with 6.8 along a, 6.45 across it in the plane of a and b, and 6.23 normal to that of the calculated P2_1/c cell"}, "minus_measured": {"static permittivity": -0.15}, "vCPU_hours": 0.88, "longest_run": "Our DFT code, r²SCAN+rVV10 finite-difference Γ-point phonons with their ground state (36 atoms, 30 k-points): 2.9 min on 16 vCPUs (AMD EPYC)", "time_is_shared_with": ["r²SCAN, of the electrons alone, at long wavelengths"]}, {"method": "r²SCAN, of the electrons alone, at long wavelengths", "program": "our DFT code", "structure_from": "r²SCAN+rVV10", "calculation": "the dielectric response", "qualified_as": {"refractive index": "where the measurement's wavelength isn't given"}, "values": {"refractive index": 1.66}, "details": {"refractive index": "a mean over directions, with 1.65 along a, 1.65 across it in the plane of a and b, and 1.66 normal to that of the calculated P2_1/c cell"}, "vCPU_hours": 0.88, "longest_run": "Our DFT code, r²SCAN+rVV10 finite-difference Γ-point phonons with their ground state (36 atoms, 30 k-points): 2.9 min on 16 vCPUs (AMD EPYC)", "time_is_shared_with": ["r²SCAN+rVV10"]}, {"method": "r²SCAN, of the electrons alone, at long wavelengths", "program": "our DFT code", "structure_from": "r²SCAN+D4", "calculation": "the dielectric response", "qualified_as": {"refractive index": "where the measurement's wavelength isn't given"}, "values": {"refractive index": 1.66}, "details": {"refractive index": "a mean over directions, with 1.65 along a, 1.65 across it in the plane of a and b, and 1.66 normal to that of the calculated P2_1/c cell"}, "vCPU_hours": 0.83, "longest_run": "Our DFT code, r²SCAN+D4 finite-difference Γ-point phonons with their ground state (36 atoms, 30 k-points): 2.8 min on 16 vCPUs (AMD EPYC)", "time_is_shared_with": ["r²SCAN+D4"]}], "hybrid functionals": [{"method": "B3LYP", "program": "our DFT code", "structure_from": "B3LYP", "calculation": "the dielectric response", "qualified_as": {"refractive index": "of the electrons alone, at long wavelengths; where the measurement's wavelength isn't given"}, "values": {"static permittivity": 6.63, "refractive index": 1.63}, "details": {"static permittivity": "a mean over directions, with 6.94 along a, 6.6 across it in the plane of a and b, and 6.34 normal to that of the calculated P2_1/c cell", "refractive index": "a mean over directions, with 1.63 along a, 1.63 across it in the plane of a and b, and 1.64 normal to that of the calculated P2_1/c cell"}, "minus_measured": {"static permittivity": -0.01}, "vCPU_hours": 12, "longest_run": "Our DFT code, B3LYP DFPT Γ-point phonons with their ground state (36 atoms, 16 k-points): 38 min on 16 vCPUs (AMD EPYC)"}, {"method": "HSE06", "program": "our DFT code", "structure_from": "HSE06", "calculation": "the dielectric response", "qualified_as": {"refractive index": "of the electrons alone, at long wavelengths; where the measurement's wavelength isn't given"}, "values": {"static permittivity": 6.49, "refractive index": 1.64}, "details": {"static permittivity": "a mean over directions, with 6.77 along a, 6.46 across it in the plane of a and b, and 6.25 normal to that of the calculated P2_1/c cell", "refractive index": "a mean over directions, with 1.64 along a, 1.64 across it in the plane of a and b, and 1.65 normal to that of the calculated P2_1/c cell"}, "minus_measured": {"static permittivity": -0.15}, "vCPU_hours": 3.6, "longest_run": "Our DFT code, HSE06 DFPT Γ-point phonons with their ground state (36 atoms, 16 k-points): 9.4 min on 16 vCPUs (AMD EPYC)"}, {"method": "HSE06+D3", "program": "our DFT code", "structure_from": "HSE06+D3", "calculation": "the dielectric response", "qualified_as": {"refractive index": "of the electrons alone, at long wavelengths; where the measurement's wavelength isn't given"}, "values": {"static permittivity": 6.4, "refractive index": 1.64}, "details": {"static permittivity": "a mean over directions, with 6.7 along a, 6.36 across it in the plane of a and b, and 6.15 normal to that of the calculated P2_1/c cell", "refractive index": "a mean over directions, with 1.64 along a, 1.64 across it in the plane of a and b, and 1.65 normal to that of the calculated P2_1/c cell"}, "minus_measured": {"static permittivity": -0.24}, "vCPU_hours": 3.8, "longest_run": "Our DFT code, HSE06+D3 DFPT Γ-point phonons with their ground state (36 atoms, 16 k-points): 8.5 min on 16 vCPUs (AMD EPYC)"}, {"method": "HSEsol", "program": "our DFT code", "structure_from": "HSEsol", "calculation": "the dielectric response", "qualified_as": {"refractive index": "of the electrons alone, at long wavelengths; where the measurement's wavelength isn't given"}, "values": {"static permittivity": 6.44, "refractive index": 1.65}, "details": {"static permittivity": "a mean over directions, with 6.72 along a, 6.4 across it in the plane of a and b, and 6.19 normal to that of the calculated P2_1/c cell", "refractive index": "a mean over directions, with 1.65 along a, 1.64 across it in the plane of a and b, and 1.66 normal to that of the calculated P2_1/c cell"}, "minus_measured": {"static permittivity": -0.2}, "vCPU_hours": 12, "longest_run": "Our DFT code, HSEsol DFPT Γ-point phonons with their ground state (36 atoms, 16 k-points): 40 min on 16 vCPUs (AMD EPYC)"}, {"method": "PBE0", "program": "our DFT code", "structure_from": "PBE0", "calculation": "the dielectric response", "qualified_as": {"refractive index": "of the electrons alone, at long wavelengths; where the measurement's wavelength isn't given"}, "values": {"static permittivity": 6.5, "refractive index": 1.64}, "details": {"static permittivity": "a mean over directions, with 6.78 along a, 6.47 across it in the plane of a and b, and 6.25 normal to that of the calculated P2_1/c cell", "refractive index": "a mean over directions, with 1.64 along a, 1.64 across it in the plane of a and b, and 1.65 normal to that of the calculated P2_1/c cell"}, "minus_measured": {"static permittivity": -0.14}, "vCPU_hours": 15, "longest_run": "Our DFT code, PBE0 DFPT Γ-point phonons with their ground state (36 atoms, 16 k-points): 50 min on 16 vCPUs (Intel Xeon)"}, {"method": "r²SCAN0", "program": "our DFT code", "structure_from": "r²SCAN0", "calculation": "the dielectric response", "qualified_as": {"refractive index": "of the electrons alone, at long wavelengths; where the measurement's wavelength isn't given"}, "values": {"static permittivity": 6.28, "refractive index": 1.62}, "details": {"static permittivity": "a mean over directions, with 6.54 along a, 6.25 across it in the plane of a and b, and 6.07 normal to that of the calculated P2_1/c cell", "refractive index": "a mean over directions, with 1.62 along a, 1.62 across it in the plane of a and b, and 1.63 normal to that of the calculated P2_1/c cell"}, "minus_measured": {"static permittivity": -0.36}, "vCPU_hours": 20, "longest_run": "Our DFT code, r²SCAN0 DFPT Γ-point phonons with their ground state (36 atoms, 16 k-points): 65 min on 16 vCPUs (Intel Xeon)"}, {"method": "r²SCANh", "program": "our DFT code", "structure_from": "r²SCANh", "calculation": "the dielectric response", "qualified_as": {"refractive index": "of the electrons alone, at long wavelengths; where the measurement's wavelength isn't given"}, "values": {"static permittivity": 6.41, "refractive index": 1.64}, "details": {"static permittivity": "a mean over directions, with 6.69 along a, 6.37 across it in the plane of a and b, and 6.17 normal to that of the calculated P2_1/c cell", "refractive index": "a mean over directions, with 1.64 along a, 1.63 across it in the plane of a and b, and 1.65 normal to that of the calculated P2_1/c cell"}, "minus_measured": {"static permittivity": -0.23}, "vCPU_hours": 12, "longest_run": "Our DFT code, r²SCANh DFPT Γ-point phonons with their ground state (36 atoms, 16 k-points): 37 min on 16 vCPUs (AMD EPYC)"}]}}